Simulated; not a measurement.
{"formula": "CoSi2", "space_group": "Fm-3m", "property": "magnetic order and moments", "units": {}, "notes": ["The measured volume is a single paper's, mostly at room temperature, and other papers' can differ from it by 1 or 2%.", "The starting structure is a measured one from the Crystallography Open Database, with 3 atoms in the primitive cell.", "A method without structure_from relaxed the crystal itself. Its time sums all of its runs on this crystal, with any search of magnetic orders. A method with structure_from starts from that ground state, whose runs its time leaves out, and so does one with relaxed_again_from, which then relaxes the crystal by its own method. Runs on elements and free atoms, which many crystals share, are mostly left out too. Machines differ, so like runs' times can differ severalfold. K-points are counted before symmetry."], "measured": [{"quantity": "magnetic order", "value": "none", "conditions": "down to 2 K, by SQUID magnetometry, on a polycrystal", "source": "Chiu et al., arXiv:2012.13679, 2020"}], "calculated": {"the local density approximation": [{"method": "LDA, among collinear orders", "program": "our DFT code", "values": {"magnetic order": "none"}, "volume_above_measured_percent": -5.0, "vCPU_hours": 0.017, "longest_run": "Our DFT code, LDA relaxation (3 atoms, 18×18×18 k-mesh, 4 steps): 5 s on 4 vCPUs (AMD EPYC)"}], "GGAs": [{"method": "AM05, among collinear orders", "program": "VASP 6.6.1", "values": {"magnetic order": "none"}, "volume_above_measured_percent": -3.4}, {"method": "BLYP, among collinear orders", "program": "our DFT code", "values": {"magnetic order": "none"}, "volume_above_measured_percent": 4.0, "vCPU_hours": 0.027, "longest_run": "Our DFT code, BLYP relaxation (3 atoms, 17×17×17 k-mesh, 4 steps): 14 s on 4 vCPUs (Intel Xeon)"}, {"method": "PBE, among collinear orders", "program": "VASP 6.6.1", "values": {"magnetic order": "none"}, "volume_above_measured_percent": -0.3}, {"method": "PBE, among collinear orders", "program": "our DFT code", "values": {"magnetic order": "none"}, "volume_above_measured_percent": -0.3, "vCPU_hours": 0.017, "longest_run": "Our DFT code, PBE relaxation (3 atoms, 5,488 k-points, 4 steps): 5 s on 4 vCPUs (AMD EPYC)"}, {"method": "PBEsol, among collinear orders", "program": "our DFT code", "values": {"magnetic order": "none"}, "volume_above_measured_percent": -2.9, "vCPU_hours": 0.02, "longest_run": "Our DFT code, PBEsol relaxation (3 atoms, 1,024 k-points, 4 steps): 6 s on 4 vCPUs (Intel Xeon)"}, {"method": "PBEsol, among collinear orders", "program": "VASP 6.6.1", "values": {"magnetic order": "none"}, "volume_above_measured_percent": -2.8}, {"method": "revPBE, among collinear orders", "program": "our DFT code", "values": {"magnetic order": "none"}, "volume_above_measured_percent": 0.9, "vCPU_hours": 0.016, "longest_run": "Our DFT code, revPBE relaxation (3 atoms, 5,488 k-points, 4 steps): 5 s on 4 vCPUs (AMD EPYC)"}, {"method": "RPBE, among collinear orders", "program": "our DFT code", "values": {"magnetic order": "none"}, "volume_above_measured_percent": 1.4, "vCPU_hours": 0.018, "longest_run": "Our DFT code, RPBE relaxation (3 atoms, 5,488 k-points, 4 steps): 5 s on 4 vCPUs (AMD EPYC)"}], "GGAs with dispersion forces": [{"method": "BEEF-vdW, among collinear orders", "program": "VASP 6.6.1", "values": {"magnetic order": "none"}, "volume_above_measured_percent": -0.2}, {"method": "optB86b-vdW, among collinear orders", "program": "VASP 6.6.1", "values": {"magnetic order": "none"}, "volume_above_measured_percent": -1.1}, {"method": "optB88-vdW, among collinear orders", "program": "VASP 6.6.1", "values": {"magnetic order": "none"}, "volume_above_measured_percent": 0.4}, {"method": "PBE+D3, among collinear orders", "program": "our DFT code", "values": {"magnetic order": "none"}, "volume_above_measured_percent": -3.4, "vCPU_hours": 0.021, "longest_run": "Our DFT code, PBE+D3 relaxation (3 atoms, 1,024 k-points, 5 steps): 7 s on 4 vCPUs (Intel Xeon)"}, {"method": "rev-vdW-DF2, among collinear orders", "program": "VASP 6.6.1", "values": {"magnetic order": "none"}, "volume_above_measured_percent": -1.0}, {"method": "revPBE+D3, among collinear orders", "program": "our DFT code", "values": {"magnetic order": "none"}, "volume_above_measured_percent": -5.1, "vCPU_hours": 0.034, "longest_run": "Our DFT code, revPBE+D3 relaxation (3 atoms, 18×18×18 k-mesh, 4 steps): 16 s on 4 vCPUs (Intel Xeon)"}, {"method": "rVV10, among collinear orders", "program": "VASP 6.6.1", "values": {"magnetic order": "none"}, "volume_above_measured_percent": 1.4}, {"method": "vdW-DF-cx, among collinear orders", "program": "VASP 6.6.1", "values": {"magnetic order": "none"}, "volume_above_measured_percent": -2.0}, {"method": "vdW-DF2, among collinear orders", "program": "VASP 6.6.1", "values": {"magnetic order": "none"}, "volume_above_measured_percent": 6.2}, {"method": "vdW-DF3-opt2, among collinear orders", "program": "VASP 6.6.1", "values": {"magnetic order": "none"}, "volume_above_measured_percent": -1.3}], "meta-GGAs": [{"method": "LAK, among collinear orders", "program": "VASP 6.6.1", "values": {"magnetic order": "none"}, "volume_above_measured_percent": -0.8}, {"method": "MS2, among collinear orders", "program": "VASP 6.6.1", "values": {"magnetic order": "none"}, "volume_above_measured_percent": -2.5}, {"method": "OFR2, among collinear orders", "program": "VASP 6.6.1", "values": {"magnetic order": "none"}, "volume_above_measured_percent": -2.8}, {"method": "revTPSS, among collinear orders", "program": "VASP 6.6.1", "values": {"magnetic order": "none"}, "volume_above_measured_percent": -3.4}, {"method": "r²SCAN+D3, among collinear orders", "program": "our DFT code", "values": {"magnetic order": "none"}, "volume_above_measured_percent": -4.1, "vCPU_hours": 0.053, "longest_run": "Our DFT code, r²SCAN+D3 relaxation (3 atoms, 18×18×18 k-mesh, 4 steps): 21 s on 4 vCPUs (Intel Xeon)"}, {"method": "r²SCAN+D4, among collinear orders", "program": "our DFT code", "values": {"magnetic order": "none"}, "volume_above_measured_percent": -3.7, "vCPU_hours": 0.029, "longest_run": "Our DFT code, r²SCAN+D4 relaxation (3 atoms, 18×18×18 k-mesh, 3 steps): 7 s on 4 vCPUs (AMD EPYC)"}, {"method": "r²SCAN+rVV10, among collinear orders", "program": "our DFT code", "values": {"magnetic order": "none"}, "volume_above_measured_percent": -3.2, "vCPU_hours": 0.041, "longest_run": "Our DFT code, r²SCAN+rVV10 relaxation (3 atoms, 18×18×18 k-mesh, 4 steps): 10 s on 4 vCPUs (AMD EPYC)"}, {"method": "r²SCAN, among collinear orders", "program": "our DFT code", "values": {"magnetic order": "none"}, "volume_above_measured_percent": -2.8, "vCPU_hours": 0.048, "longest_run": "Our DFT code, r²SCAN relaxation (3 atoms, 1,024 k-points, 4 steps): 13 s on 4 vCPUs (Intel Xeon)"}, {"method": "r²SCAN, among collinear orders", "program": "VASP 6.6.1", "values": {"magnetic order": "none"}, "volume_above_measured_percent": -2.9}, {"method": "r²SCAN, among collinear orders", "program": "ABINIT 10.8.3", "values": {"magnetic order": "none"}, "volume_above_measured_percent": -2.6}, {"method": "r²SCAN-L, among collinear orders", "program": "VASP 6.6.1", "values": {"magnetic order": "none"}, "volume_above_measured_percent": -1.7}], "hybrid functionals": [{"method": "B3LYP, among a few collinear orders from r²SCAN's search", "program": "our DFT code", "values": {"magnetic order": "none"}, "volume_above_measured_percent": -0.5, "vCPU_hours": 0.51, "longest_run": "Our DFT code, B3LYP single point (3 atoms, 8×8×8 k-mesh, spin-polarised): 53 s on 16 vCPUs (AMD EPYC)"}, {"method": "HSE06+D3, among a few collinear orders from r²SCAN's search", "program": "our DFT code", "values": {"magnetic order": "none"}, "volume_above_measured_percent": -7.1, "vCPU_hours": 0.41, "longest_run": "Our DFT code, HSE06+D3 single point (3 atoms, 8×8×8 k-mesh, spin-polarised): 36 s on 16 vCPUs (AMD EPYC)"}, {"method": "HSE06, among a few collinear orders from r²SCAN's search", "program": "our DFT code", "values": {"magnetic order": "none"}, "volume_above_measured_percent": -3.8, "vCPU_hours": 0.4, "longest_run": "Our DFT code, HSE06 single point (3 atoms, 8×8×8 k-mesh, spin-polarised): 29 s on 16 vCPUs (Intel Xeon)"}, {"method": "HSEsol, among a few collinear orders from r²SCAN's search", "program": "our DFT code", "values": {"magnetic order": "none"}, "volume_above_measured_percent": -5.4, "vCPU_hours": 0.46, "longest_run": "Our DFT code, HSEsol single point (3 atoms, 8×8×8 k-mesh): 31 s on 16 vCPUs (Intel Xeon)"}, {"method": "PBE0, among a few collinear orders from r²SCAN's search", "program": "our DFT code", "values": {"magnetic order": "none"}, "volume_above_measured_percent": -3.9, "vCPU_hours": 0.46, "longest_run": "Our DFT code, PBE0 relaxation (3 atoms, 8×8×8 k-mesh, 4 steps): 33 s on 16 vCPUs (AMD EPYC)"}, {"method": "r²SCAN0, among a few collinear orders from r²SCAN's search", "program": "our DFT code", "values": {"magnetic order": "none"}, "volume_above_measured_percent": -5.4, "vCPU_hours": 0.96, "longest_run": "Our DFT code, r²SCAN0 relaxation (3 atoms, 8×8×8 k-mesh, 5 steps): 2.2 min on 16 vCPUs (Intel Xeon)"}, {"method": "r²SCANh, among a few collinear orders from r²SCAN's search", "program": "our DFT code", "values": {"magnetic order": "none"}, "volume_above_measured_percent": -3.9, "vCPU_hours": 0.5, "longest_run": "Our DFT code, r²SCANh single point (3 atoms, 8×8×8 k-mesh, spin-polarised): 41 s on 16 vCPUs (AMD EPYC)"}]}, "without_a_value": [{"methods": ["PBE+U in our DFT code"], "why": "Our set-up doesn't run it: PBE+U's Hubbard U and elements' energies were fitted to oxides, and don't hold in an alloy."}, {"methods": ["SCAN in VASP"], "why": "Our set-up doesn't run it."}]}